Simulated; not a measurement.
{"formula": "LiGaO2", "space_group": "Pna2_1", "property": "cell", "units": {"volume": "Å³ per atom", "a": "Å", "b": "Å", "c": "Å"}, "notes": ["The measured volume is a single paper's, mostly at room temperature, and other papers' can differ from it by 1 or 2%.", "A calculated cell leaves out zero-point and thermal expansion, unless its method names them.", "The starting structure is a measured one from the Crystallography Open Database, with 16 atoms in the primitive cell.", "A method without structure_from relaxed the crystal itself. Its time sums all of its runs on this crystal, with any search of magnetic orders. A method with structure_from starts from that ground state, whose runs its time leaves out, and so does one with relaxed_again_from, which then relaxes the crystal by its own method. Runs on elements and free atoms, which many crystals share, are mostly left out too. Machines differ, so like runs' times can differ severalfold. K-points are counted before symmetry."], "measured": [{"quantity": "volume", "value": 10.74, "conditions": "at an unlisted temperature", "source": "Inorganic Materials (USSR) 37, 281, 2001; COD 1526802"}, {"quantity": "a", "value": 5.395, "conditions": "at an unlisted temperature", "source": "Inorganic Materials (USSR) 37, 281, 2001; COD 1526802"}, {"quantity": "b", "value": 6.367, "conditions": "at an unlisted temperature", "source": "Inorganic Materials (USSR) 37, 281, 2001; COD 1526802"}, {"quantity": "c", "value": 5.005, "conditions": "at an unlisted temperature", "source": "Inorganic Materials (USSR) 37, 281, 2001; COD 1526802"}], "calculated": {"the local density approximation": [{"method": "LDA", "program": "our DFT code", "values": {"volume": 10.29, "a": 5.331, "b": 6.256, "c": 4.939}, "minus_measured": {"volume": -0.45, "a": -0.064, "b": -0.111, "c": -0.066}, "volume_above_measured_percent": -4.2, "vCPU_hours": 0.11, "longest_run": "Our DFT code, LDA single point with band energies (16 atoms, 72 k-points, bands at 90 k-points): 32 s on 4 vCPUs (AMD EPYC)"}], "GGAs": [{"method": "AM05", "program": "VASP 6.6.1", "values": {"volume": 10.93, "a": 5.417, "b": 6.402, "c": 5.042}, "minus_measured": {"volume": 0.19, "a": 0.022, "b": 0.035, "c": 0.037}, "volume_above_measured_percent": 1.7}, {"method": "BLYP", "program": "our DFT code", "values": {"volume": 11.42, "a": 5.5, "b": 6.472, "c": 5.134}, "minus_measured": {"volume": 0.68, "a": 0.105, "b": 0.105, "c": 0.129}, "volume_above_measured_percent": 6.3, "vCPU_hours": 0.11, "longest_run": "Our DFT code, BLYP single point with band energies (16 atoms, 54 k-points, bands at 93 k-points): 35 s on 4 vCPUs (AMD EPYC)"}, {"method": "PBE", "program": "VASP 6.6.1", "values": {"volume": 11.19, "a": 5.465, "b": 6.44, "c": 5.088}, "minus_measured": {"volume": 0.45, "a": 0.07, "b": 0.073, "c": 0.083}, "volume_above_measured_percent": 4.2}, {"method": "PBE", "program": "our DFT code", "values": {"volume": 11.16, "a": 5.46, "b": 6.433, "c": 5.084}, "minus_measured": {"volume": 0.42, "a": 0.065, "b": 0.066, "c": 0.079}, "volume_above_measured_percent": 3.9, "vCPU_hours": 0.11, "longest_run": "Our DFT code, PBE single point with band energies (16 atoms, 54 k-points, bands at 93 k-points): 34 s on 4 vCPUs (Intel Xeon)"}, {"method": "PBEsol", "program": "our DFT code", "values": {"volume": 10.77, "a": 5.398, "b": 6.365, "c": 5.014}, "minus_measured": {"volume": 0.03, "a": 0.003, "b": -0.002, "c": 0.009}, "volume_above_measured_percent": 0.2, "vCPU_hours": 0.086, "longest_run": "Our DFT code, PBEsol single point with band energies (16 atoms, 54 k-points, bands at 93 k-points): 29 s on 4 vCPUs (AMD EPYC)"}, {"method": "PBEsol", "program": "VASP 6.6.1", "values": {"volume": 10.81, "a": 5.403, "b": 6.373, "c": 5.021}, "minus_measured": {"volume": 0.07, "a": 0.008, "b": 0.006, "c": 0.016}, "volume_above_measured_percent": 0.6}, {"method": "revPBE", "program": "our DFT code", "values": {"volume": 11.52, "a": 5.507, "b": 6.511, "c": 5.14}, "minus_measured": {"volume": 0.78, "a": 0.112, "b": 0.144, "c": 0.135}, "volume_above_measured_percent": 7.2, "vCPU_hours": 0.12, "longest_run": "Our DFT code, revPBE relaxation (16 atoms, 54 k-points, 7 steps): 60 s on 4 vCPUs (AMD EPYC)"}, {"method": "RPBE", "program": "our DFT code", "values": {"volume": 11.6, "a": 5.52, "b": 6.526, "c": 5.154}, "minus_measured": {"volume": 0.86, "a": 0.125, "b": 0.159, "c": 0.149}, "volume_above_measured_percent": 8.0, "vCPU_hours": 0.12, "longest_run": "Our DFT code, RPBE relaxation (16 atoms, 54 k-points, 7 steps): 70 s on 4 vCPUs (AMD EPYC)"}], "GGAs with dispersion forces": [{"method": "BEEF-vdW", "program": "VASP 6.6.1", "values": {"volume": 11.26, "a": 5.477, "b": 6.441, "c": 5.108}, "minus_measured": {"volume": 0.52, "a": 0.082, "b": 0.074, "c": 0.103}, "volume_above_measured_percent": 4.8}, {"method": "optB86b-vdW", "program": "VASP 6.6.1", "values": {"volume": 10.92, "a": 5.424, "b": 6.384, "c": 5.044}, "minus_measured": {"volume": 0.18, "a": 0.029, "b": 0.017, "c": 0.039}, "volume_above_measured_percent": 1.6}, {"method": "optB88-vdW", "program": "VASP 6.6.1", "values": {"volume": 10.97, "a": 5.435, "b": 6.385, "c": 5.057}, "minus_measured": {"volume": 0.23, "a": 0.04, "b": 0.018, "c": 0.052}, "volume_above_measured_percent": 2.1}, {"method": "PBE+D3", "program": "our DFT code", "values": {"volume": 10.81, "a": 5.413, "b": 6.357, "c": 5.027}, "minus_measured": {"volume": 0.07, "a": 0.018, "b": -0.01, "c": 0.022}, "volume_above_measured_percent": 0.6, "vCPU_hours": 0.093, "longest_run": "Our DFT code, PBE+D3 single point with band energies (16 atoms, 54 k-points, bands at 93 k-points): 32 s on 4 vCPUs (Intel Xeon)"}, {"method": "rev-vdW-DF2", "program": "VASP 6.6.1", "values": {"volume": 10.95, "a": 5.429, "b": 6.388, "c": 5.052}, "minus_measured": {"volume": 0.21, "a": 0.034, "b": 0.021, "c": 0.047}, "volume_above_measured_percent": 1.9}, {"method": "revPBE+D3", "program": "our DFT code", "values": {"volume": 10.8, "a": 5.41, "b": 6.352, "c": 5.027}, "minus_measured": {"volume": 0.06, "a": 0.015, "b": -0.015, "c": 0.022}, "volume_above_measured_percent": 0.5, "vCPU_hours": 0.071, "longest_run": "Our DFT code, revPBE+D3 relaxation (16 atoms, 54 k-points, 5 steps): 20 s on 4 vCPUs (AMD EPYC)"}, {"method": "rVV10", "program": "VASP 6.6.1", "values": {"volume": 11.11, "a": 5.462, "b": 6.405, "c": 5.081}, "minus_measured": {"volume": 0.37, "a": 0.067, "b": 0.038, "c": 0.076}, "volume_above_measured_percent": 3.4}, {"method": "vdW-DF-cx", "program": "VASP 6.6.1", "values": {"volume": 10.94, "a": 5.421, "b": 6.401, "c": 5.043}, "minus_measured": {"volume": 0.2, "a": 0.026, "b": 0.034, "c": 0.038}, "volume_above_measured_percent": 1.8}, {"method": "vdW-DF2", "program": "VASP 6.6.1", "values": {"volume": 11.51, "a": 5.522, "b": 6.464, "c": 5.158}, "minus_measured": {"volume": 0.77, "a": 0.127, "b": 0.097, "c": 0.153}, "volume_above_measured_percent": 7.1}, {"method": "vdW-DF3-opt2", "program": "VASP 6.6.1", "values": {"volume": 10.88, "a": 5.42, "b": 6.371, "c": 5.041}, "minus_measured": {"volume": 0.14, "a": 0.025, "b": 0.004, "c": 0.036}, "volume_above_measured_percent": 1.2}], "meta-GGAs": [{"method": "LAK", "program": "VASP 6.6.1", "values": {"volume": 10.95, "a": 5.441, "b": 6.38, "c": 5.049}, "minus_measured": {"volume": 0.21, "a": 0.046, "b": 0.013, "c": 0.044}, "volume_above_measured_percent": 1.9}, {"method": "MS2", "program": "VASP 6.6.1", "values": {"volume": 10.72, "a": 5.394, "b": 6.348, "c": 5.01}, "minus_measured": {"volume": -0.02, "a": -0.001, "b": -0.019, "c": 0.005}, "volume_above_measured_percent": -0.2}, {"method": "r²SCAN", "program": "our DFT code", "values": {"volume": 10.72, "a": 5.394, "b": 6.35, "c": 5.007}, "minus_measured": {"volume": -0.02, "a": -0.001, "b": -0.017, "c": 0.002}, "volume_above_measured_percent": -0.2, "vCPU_hours": 0.1, "longest_run": "Our DFT code, r²SCAN single point (16 atoms, 240 k-points): 19 s on 4 vCPUs (Intel Xeon)"}, {"method": "r²SCAN", "program": "VASP 6.6.1", "values": {"volume": 10.77, "a": 5.405, "b": 6.357, "c": 5.014}, "minus_measured": {"volume": 0.03, "a": 0.01, "b": -0.01, "c": 0.009}, "volume_above_measured_percent": 0.2}, {"method": "r²SCAN", "program": "ABINIT 10.8.3", "values": {"volume": 10.75, "a": 5.399, "b": 6.357, "c": 5.013}, "minus_measured": {"volume": 0.01, "a": 0.004, "b": -0.01, "c": 0.008}, "volume_above_measured_percent": 0.1}, {"method": "r²SCAN+D3", "program": "our DFT code", "values": {"volume": 10.57, "a": 5.374, "b": 6.317, "c": 4.98}, "minus_measured": {"volume": -0.17, "a": -0.021, "b": -0.05, "c": -0.025}, "volume_above_measured_percent": -1.7, "vCPU_hours": 0.15, "longest_run": "Our DFT code, r²SCAN+D3 relaxation (16 atoms, 54 k-points, 5 steps): 59 s on 4 vCPUs (AMD EPYC)"}, {"method": "r²SCAN+D4", "program": "our DFT code", "values": {"volume": 10.6, "a": 5.378, "b": 6.323, "c": 4.986}, "minus_measured": {"volume": -0.14, "a": -0.017, "b": -0.044, "c": -0.019}, "volume_above_measured_percent": -1.4, "vCPU_hours": 0.13, "longest_run": "Our DFT code, r²SCAN+D4 relaxation (16 atoms, 54 k-points, 5 steps): 31 s on 4 vCPUs (AMD EPYC)"}, {"method": "r²SCAN+rVV10", "program": "our DFT code", "values": {"volume": 10.6, "a": 5.379, "b": 6.324, "c": 4.986}, "minus_measured": {"volume": -0.14, "a": -0.016, "b": -0.043, "c": -0.019}, "volume_above_measured_percent": -1.3, "vCPU_hours": 0.2, "longest_run": "Our DFT code, r²SCAN+rVV10 single point (16 atoms, 54 k-points, spin-polarised): 32 s on 4 vCPUs (AMD EPYC)"}, {"method": "SCAN", "program": "VASP 6.6.1", "values": {"volume": 10.69, "a": 5.386, "b": 6.348, "c": 5.001}, "minus_measured": {"volume": -0.05, "a": -0.009, "b": -0.019, "c": -0.004}, "volume_above_measured_percent": -0.6}], "hybrid functionals": [{"method": "B3LYP", "program": "our DFT code", "values": {"volume": 10.99, "a": 5.439, "b": 6.387, "c": 5.061}, "minus_measured": {"volume": 0.25, "a": 0.044, "b": 0.02, "c": 0.056}, "volume_above_measured_percent": 2.3, "vCPU_hours": 1.0, "longest_run": "Our DFT code, B3LYP relaxation (16 atoms, 3×3×3 k-mesh, 4 steps): 3.0 min on 16 vCPUs (Intel Xeon)"}, {"method": "HSE06", "program": "our DFT code", "values": {"volume": 10.78, "a": 5.406, "b": 6.359, "c": 5.017}, "minus_measured": {"volume": 0.04, "a": 0.011, "b": -0.008, "c": 0.012}, "volume_above_measured_percent": 0.3, "vCPU_hours": 0.72, "longest_run": "Our DFT code, HSE06 relaxation (16 atoms, 3×3×3 k-mesh, 4 steps): 1.8 min on 16 vCPUs (AMD EPYC)"}, {"method": "HSE06", "program": "VASP 6.6.1", "values": {"volume": 10.83, "a": 5.416, "b": 6.37, "c": 5.022}, "minus_measured": {"volume": 0.09, "a": 0.021, "b": 0.003, "c": 0.017}, "volume_above_measured_percent": 0.8}, {"method": "HSE06+D3", "program": "our DFT code", "values": {"volume": 10.4, "a": 5.355, "b": 6.279, "c": 4.951}, "minus_measured": {"volume": -0.34, "a": -0.04, "b": -0.088, "c": -0.054}, "volume_above_measured_percent": -3.2, "vCPU_hours": 0.57, "longest_run": "Our DFT code, HSE06+D3 relaxation (16 atoms, 24 k-points, 4 steps): 52 s on 16 vCPUs (AMD EPYC)"}, {"method": "HSEsol", "program": "our DFT code", "values": {"volume": 10.51, "a": 5.362, "b": 6.312, "c": 4.968}, "minus_measured": {"volume": -0.23, "a": -0.033, "b": -0.055, "c": -0.037}, "volume_above_measured_percent": -2.2, "vCPU_hours": 0.44, "longest_run": "Our DFT code, HSEsol relaxation (16 atoms, 3×3×3 k-mesh, 4 steps): 53 s on 16 vCPUs (AMD EPYC)"}, {"method": "PBE0", "program": "our DFT code", "values": {"volume": 10.77, "a": 5.405, "b": 6.358, "c": 5.015}, "minus_measured": {"volume": 0.03, "a": 0.01, "b": -0.009, "c": 0.01}, "volume_above_measured_percent": 0.2, "vCPU_hours": 0.48, "longest_run": "Our DFT code, PBE0 relaxation (16 atoms, 3×3×3 k-mesh, 4 steps): 58 s on 16 vCPUs (AMD EPYC)"}, {"method": "r²SCAN0", "program": "our DFT code", "values": {"volume": 10.52, "a": 5.367, "b": 6.311, "c": 4.971}, "minus_measured": {"volume": -0.22, "a": -0.028, "b": -0.056, "c": -0.034}, "volume_above_measured_percent": -2.1, "vCPU_hours": 0.41, "longest_run": "Our DFT code, r²SCAN0 relaxation (16 atoms, 3×3×3 k-mesh, 4 steps): 53 s on 16 vCPUs (AMD EPYC)"}, {"method": "r²SCANh", "program": "our DFT code", "values": {"volume": 10.64, "a": 5.383, "b": 6.334, "c": 4.992}, "minus_measured": {"volume": -0.1, "a": -0.012, "b": -0.033, "c": -0.013}, "volume_above_measured_percent": -1.0, "vCPU_hours": 0.63, "longest_run": "Our DFT code, r²SCANh relaxation (16 atoms, 3×3×3 k-mesh, 4 steps): 99 s on 16 vCPUs (AMD EPYC)"}]}, "without_a_value": [{"methods": ["revTPSS in VASP"], "why": "Our set-up doesn't run it."}, {"methods": ["r²SCAN-L in VASP"], "why": "Our set-up doesn't run it."}, {"methods": ["OFR2 in VASP"], "why": "Our set-up doesn't run it."}]}